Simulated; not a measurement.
{"formula": "Nb3Ge", "space_group": "Pm-3n", "property": "sound and Debye temperature", "units": {"Debye temperature": "K"}, "notes": ["The starting structure is a calculated one from the Materials Project, with 8 atoms in the primitive cell.", "Each ground state has the lowest of a few collinear magnetic orders, which needn't be the real crystal's.", "A method without structure_from relaxed the crystal itself. Its time sums all of its runs on this crystal, with any search of magnetic orders. A method with structure_from starts from that ground state, whose runs its time leaves out, and so does one with relaxed_again_from, which then relaxes the crystal by its own method. Runs on elements and free atoms, which many crystals share, are mostly left out too. Machines differ, so like runs' times can differ severalfold. K-points are counted before symmetry."], "notes_on_several_methods": [{"methods": ["B3LYP, from the polycrystal's moduli", "HSE06+D3, from the polycrystal's moduli", "PBE0, from the polycrystal's moduli", "r²SCANh, from the polycrystal's moduli"], "note": "Those differ slightly, which adds to the error of any difference between the runs, and can by itself fail a check."}], "caution": "Some of these results are doubtful; see the notes after them.", "measured": [{"quantity": "Debye temperature", "value": 302, "conditions": "from the low-temperature heat capacity", "source": "quoted by Stewart, arXiv:1505.06393, 2015"}], "calculated": {"the local density approximation": [{"method": "LDA, from the elastic constants", "program": "our DFT code", "structure_from": "LDA", "calculation": "Christoffel's equation for sound", "values": {"Debye temperature": 370}, "minus_measured": {"Debye temperature": 68}, "vCPU_hours": 0.53, "longest_run": "Our DFT code, LDA relaxation in a fixed cell for the elastic constants (8 atoms, 14×14×14 k-mesh, 7 steps): 81 s on 16 vCPUs (Intel Xeon)"}], "GGAs": [{"method": "AM05, from the elastic constants", "program": "VASP 6.6.1", "structure_from": "AM05", "calculation": "Christoffel's equation for sound", "values": {"Debye temperature": 366}, "minus_measured": {"Debye temperature": 64}}, {"method": "BLYP, from the elastic constants", "program": "our DFT code", "structure_from": "BLYP", "calculation": "Christoffel's equation for sound", "values": {"Debye temperature": 290}, "minus_measured": {"Debye temperature": -12}, "vCPU_hours": 0.37, "longest_run": "Our DFT code, BLYP relaxation in a fixed cell for the elastic constants (8 atoms, 13×13×13 k-mesh, 7 steps): 43 s on 16 vCPUs (AMD EPYC)"}, {"method": "PBE, from the elastic constants", "program": "our DFT code", "structure_from": "PBE", "calculation": "Christoffel's equation for sound", "values": {"Debye temperature": 338}, "minus_measured": {"Debye temperature": 36}, "vCPU_hours": 0.33, "longest_run": "Our DFT code, PBE relaxation in a fixed cell for the elastic constants (8 atoms, 13×13×13 k-mesh, 6 steps): 44 s on 16 vCPUs (AMD EPYC)"}, {"method": "PBEsol, from the elastic constants", "program": "our DFT code", "structure_from": "PBEsol", "calculation": "Christoffel's equation for sound", "values": {"Debye temperature": 360}, "minus_measured": {"Debye temperature": 58}, "vCPU_hours": 0.96, "longest_run": "Our DFT code, PBEsol relaxation in a fixed cell for the elastic constants (8 atoms, 13×13×13 k-mesh, 7 steps): 2.0 min on 16 vCPUs (Intel Xeon)"}, {"method": "revPBE, from the elastic constants", "program": "our DFT code", "structure_from": "revPBE", "calculation": "Christoffel's equation for sound", "values": {"Debye temperature": 331}, "minus_measured": {"Debye temperature": 29}, "vCPU_hours": 0.43, "longest_run": "Our DFT code, revPBE relaxation in a fixed cell for the elastic constants (8 atoms, 13×13×13 k-mesh, 8 steps): 55 s on 16 vCPUs (AMD EPYC)"}, {"method": "RPBE, from the elastic constants", "program": "our DFT code", "structure_from": "RPBE", "calculation": "Christoffel's equation for sound", "values": {"Debye temperature": 328}, "minus_measured": {"Debye temperature": 26}, "vCPU_hours": 0.7, "longest_run": "Our DFT code, RPBE relaxation in a fixed cell for the elastic constants (8 atoms, 13×13×13 k-mesh, 6 steps): 97 s on 16 vCPUs (Intel Xeon)"}], "GGAs with dispersion forces": [{"method": "BEEF-vdW, from the elastic constants", "program": "VASP 6.6.1", "structure_from": "BEEF-vdW", "calculation": "Christoffel's equation for sound", "values": {"Debye temperature": 343}, "minus_measured": {"Debye temperature": 41}}, {"method": "optB86b-vdW, from the elastic constants", "program": "VASP 6.6.1", "structure_from": "optB86b-vdW", "calculation": "Christoffel's equation for sound", "values": {"Debye temperature": 349}, "minus_measured": {"Debye temperature": 47}}, {"method": "optB88-vdW, from the elastic constants", "program": "VASP 6.6.1", "structure_from": "optB88-vdW", "calculation": "Christoffel's equation for sound", "values": {"Debye temperature": 332}, "minus_measured": {"Debye temperature": 30}}, {"method": "PBE+D3, from the elastic constants", "program": "our DFT code", "structure_from": "PBE+D3", "calculation": "Christoffel's equation for sound", "values": {"Debye temperature": 369}, "minus_measured": {"Debye temperature": 67}, "vCPU_hours": 0.33, "longest_run": "Our DFT code, PBE+D3 relaxation in a fixed cell for the elastic constants (8 atoms, 13×13×13 k-mesh, 6 steps): 42 s on 16 vCPUs (AMD EPYC)"}, {"method": "rev-vdW-DF2, from the elastic constants", "program": "VASP 6.6.1", "structure_from": "rev-vdW-DF2", "calculation": "Christoffel's equation for sound", "values": {"Debye temperature": 347}, "minus_measured": {"Debye temperature": 45}}, {"method": "revPBE+D3, from the elastic constants", "program": "our DFT code", "structure_from": "revPBE+D3", "calculation": "Christoffel's equation for sound", "values": {"Debye temperature": 390}, "minus_measured": {"Debye temperature": 88}, "vCPU_hours": 0.7, "longest_run": "Our DFT code, revPBE+D3 relaxation in a fixed cell for the elastic constants (8 atoms, 14×14×14 k-mesh, 6 steps): 95 s on 16 vCPUs (Intel Xeon)"}, {"method": "rVV10, from the elastic constants", "program": "VASP 6.6.1", "structure_from": "rVV10", "calculation": "Christoffel's equation for sound", "values": {"Debye temperature": 340}, "minus_measured": {"Debye temperature": 38}}, {"method": "vdW-DF-cx, from the elastic constants", "program": "VASP 6.6.1", "structure_from": "vdW-DF-cx", "calculation": "Christoffel's equation for sound", "values": {"Debye temperature": 359}, "minus_measured": {"Debye temperature": 57}}, {"method": "vdW-DF2, from the elastic constants", "program": "VASP 6.6.1", "structure_from": "vdW-DF2", "calculation": "Christoffel's equation for sound", "values": {"Debye temperature": 299}, "minus_measured": {"Debye temperature": -3}}, {"method": "vdW-DF3-opt2, from the elastic constants", "program": "VASP 6.6.1", "structure_from": "vdW-DF3-opt2", "calculation": "Christoffel's equation for sound", "values": {"Debye temperature": 349}, "minus_measured": {"Debye temperature": 47}}], "meta-GGAs": [{"method": "MS2, from the elastic constants", "program": "VASP 6.6.1", "structure_from": "MS2", "calculation": "Christoffel's equation for sound", "values": {"Debye temperature": 359}, "minus_measured": {"Debye temperature": 57}}, {"method": "OFR2, from the elastic constants", "program": "VASP 6.6.1", "structure_from": "OFR2", "calculation": "Christoffel's equation for sound", "values": {"Debye temperature": 347}, "minus_measured": {"Debye temperature": 45}}, {"method": "revTPSS, from the elastic constants", "program": "VASP 6.6.1", "structure_from": "revTPSS", "calculation": "Christoffel's equation for sound", "values": {"Debye temperature": 370}, "minus_measured": {"Debye temperature": 68}}, {"method": "r²SCAN+D3, from the elastic constants", "program": "our DFT code", "structure_from": "r²SCAN+D3", "calculation": "Christoffel's equation for sound", "magnetic_order_of_its_ground_state": "ferromagnetic, undecided", "values": {"Debye temperature": 363}, "minus_measured": {"Debye temperature": 61}, "vCPU_hours": 4.2, "longest_run": "Our DFT code, r²SCAN+D3 relaxation in a fixed cell for the elastic constants (8 atoms, 13×13×13 k-mesh, spin-polarised, 10 steps): 8.7 min on 16 vCPUs (Intel Xeon)"}, {"method": "r²SCAN+D4, from the elastic constants", "program": "our DFT code", "structure_from": "r²SCAN+D4", "calculation": "Christoffel's equation for sound", "magnetic_order_of_its_ground_state": "ferromagnetic, undecided", "caution": "Some of these results are doubtful; see the notes after them.", "values": {"Debye temperature": 355}, "minus_measured": {"Debye temperature": 53}, "vCPU_hours": 12, "longest_run": "Our DFT code, r²SCAN+D4 relaxation in a fixed cell for the elastic constants, with its SCF unconverged (8 atoms, 13×13×13 k-mesh, spin-polarised, 2 steps): 17 min on 16 vCPUs (Intel Xeon)", "notes_on_the_results": {"notes": ["The constants are rough, as a strained cell's electrons converged only loosely."]}}, {"method": "SCAN, from the elastic constants", "program": "VASP 6.6.1", "structure_from": "SCAN", "calculation": "Christoffel's equation for sound", "values": {"Debye temperature": 339}, "minus_measured": {"Debye temperature": 37}}], "hybrid functionals": [{"method": "B3LYP, from the polycrystal's moduli", "program": "our DFT code", "structure_from": "B3LYP", "calculation": "small strains in a hybrid", "notes": ["Our DFT code strained the relaxed crystal in B3LYP. Its stresses are corrected for a coarse k-mesh by runs of r²SCAN.", "With unscreened exchange a metal's shear constants may be further off."], "caution": "Some of these results are doubtful; see the notes after them.", "values": {"Debye temperature": 232}, "minus_measured": {"Debye temperature": -70}, "vCPU_hours": 3.1, "longest_run": "Our DFT code, B3LYP relaxation in a fixed cell for the elastic constants (8 atoms, 5×5×5 k-mesh, 6 steps): 3.0 min on 16 vCPUs (AMD EPYC)", "notes_on_the_results": {"notes": ["With 128 k-points on the coarse mesh in place of 125, the bulk and shear moduli are 180 and 28.0 GPa, and single strains' stiffnesses move by up to 7%."]}}, {"method": "HSE06+D3, from the polycrystal's moduli", "program": "our DFT code", "structure_from": "HSE06+D3", "calculation": "small strains in HSE06", "magnetic_order_of_its_ground_state": "ferromagnetic, too faint to trust", "caution": "Some of these results are doubtful; see the notes after them.", "values": {"Debye temperature": 386}, "minus_measured": {"Debye temperature": 84}, "vCPU_hours": 22, "longest_run": "Our DFT code, r²SCAN+rVV10 relaxation in a fixed cell for the elastic constants (8 atoms, 14×14×14 k-mesh, spin-polarised, 9 steps): 19 min on 16 vCPUs (Intel Xeon)", "notes_on_the_results": {"notes": ["Our DFT code strained the relaxed crystal in HSE06+D3. Its largest moment is 0.12 μB. Its stresses are corrected for a coarse k-mesh by runs of r²SCAN+rVV10.", "With 125 k-points on the coarse mesh in place of 54, the bulk and shear moduli are 210 and 77.8 GPa, and single strains' stiffnesses move by up to 4%."]}}, {"method": "PBE0, from the polycrystal's moduli", "program": "our DFT code", "structure_from": "PBE0", "calculation": "small strains in a hybrid", "notes": ["Our DFT code strained the relaxed crystal in PBE0. Its stresses are corrected for a coarse k-mesh by runs of r²SCAN.", "With unscreened exchange a metal's shear constants may be further off."], "caution": "Some of these results are doubtful; see the notes after them.", "values": {"Debye temperature": 256}, "minus_measured": {"Debye temperature": -46}, "vCPU_hours": 2.6, "longest_run": "Our DFT code, PBE0 relaxation in a fixed cell for the elastic constants (8 atoms, 5×5×5 k-mesh, 7 steps): 2.6 min on 16 vCPUs (AMD EPYC)", "notes_on_the_results": {"notes": ["With 128 k-points on the coarse mesh in place of 125, the bulk and shear moduli are 202 and 29.9 GPa, and single strains' stiffnesses move by up to 24%."]}}]}, "without_a_value": [{"methods": ["small strains in HSE06, on HSE06 in our DFT code", "small strains in a hybrid, on r²SCAN0 in our DFT code"], "why": "It gave no result. The electrons did not reach self-consistency."}, {"methods": ["small strains in a hybrid, on HSEsol in our DFT code"], "why": "It ran, and gave no value of this that we count. Its report says: There are no reliable elastic constants in HSEsol. A strained cell lies 2.3 meV per atom lower than it would if its stress were linear in the strain, so the stresses give no reliable elastic constants. That can happen where a strain lets an open shell's orbitals or spins settle into another state, or where the crystal is near an instability."}, {"methods": ["Christoffel's equation for sound, on r²SCAN in our DFT code"], "why": "It ran, and gave no value of this that we count. Its report says: Sound, from the elastic constants by our DFT code's r²SCAN: not settled. A strained cell lies 0.7 meV per atom lower than it would if its stress were linear in the strain, so the stresses give no reliable elastic constants. That can happen where a strain lets an open shell's orbitals or spins settle into another state, or where the crystal is near an instability."}, {"methods": ["Christoffel's equation for sound, on r²SCAN+rVV10 in our DFT code"], "why": "It ran, and gave no value of this that we count. Its report says: Sound, from the elastic constants by our DFT code's r²SCAN+rVV10: not settled, since a strained cell's calculation failed."}, {"methods": ["Christoffel's equation for sound, on LAK in VASP"], "why": "It ran, and gave no value of this that we count. Its report says: Sound, from the elastic constants by VASP's LAK: not settled. A strained cell lies 1.2 meV per atom lower than it would if its stress were linear in the strain, so the stresses give no reliable elastic constants. That can happen where a strain lets an open shell's orbitals or spins settle into another state, or where the crystal is near an instability."}, {"methods": ["Christoffel's equation for sound, on r²SCAN in VASP"], "why": "It ran, and gave no value of this that we count. Its report says: Sound, from the elastic constants by VASP's r²SCAN: not settled. A strained cell lies 0.7 meV per atom lower than it would if its stress were linear in the strain, so the stresses give no reliable elastic constants. That can happen where a strain lets an open shell's orbitals or spins settle into another state, or where the crystal is near an instability."}], "notes_on_the_results": {"notes_on_several_methods": [{"methods": ["B3LYP, from the polycrystal's moduli", "HSE06+D3, from the polycrystal's moduli", "PBE0, from the polycrystal's moduli", "r²SCANh, from the polycrystal's moduli"], "note": "r²SCAN has next to no gap there, so that correction is rough."}]}}